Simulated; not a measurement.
{"formula": "GaBO3", "space_group": "R-3c", "property": "cell", "units": {"volume": "Å³ per atom", "a": "Å", "c": "Å"}, "notes": ["The measured volume is a single paper's, mostly at room temperature, and other papers' can differ from it by 1 or 2%.", "A calculated cell leaves out zero-point and thermal expansion, unless its method names them.", "The starting structure is a measured one from the Crystallography Open Database, with 10 atoms in the primitive cell.", "A method without structure_from relaxed the crystal itself. Its time sums all of its runs on this crystal, with any search of magnetic orders. A method with structure_from starts from that ground state, whose runs its time leaves out, and so does one with relaxed_again_from, which then relaxes the crystal by its own method. Runs on elements and free atoms, which many crystals share, are mostly left out too. Machines differ, so like runs' times can differ severalfold. K-points are counted before symmetry."], "measured": [{"quantity": "volume", "value": 8.53, "conditions": "at 100 K", "source": "Wang et al., Crystals, 2015; COD 1520321"}, {"quantity": "a", "value": 4.566, "conditions": "at 100 K", "source": "Wang et al., Crystals, 2015; COD 1520321"}, {"quantity": "c", "value": 14.176, "conditions": "at 100 K", "source": "Wang et al., Crystals, 2015; COD 1520321"}], "calculated": {"the local density approximation": [{"method": "LDA", "program": "our DFT code", "values": {"volume": 8.33, "a": 4.545, "c": 13.973}, "minus_measured": {"volume": -0.2, "a": -0.021, "c": -0.203}, "volume_above_measured_percent": -2.3, "vCPU_hours": 0.038, "longest_run": "Our DFT code, LDA relaxation (10 atoms, 100 k-points, 7 steps): 9 s on 4 vCPUs (Intel Xeon)"}], "GGAs": [{"method": "AM05", "program": "VASP 6.6.1", "values": {"volume": 8.65, "a": 4.589, "c": 14.232}, "minus_measured": {"volume": 0.12, "a": 0.023, "c": 0.056}, "volume_above_measured_percent": 1.4}, {"method": "BLYP", "program": "our DFT code", "values": {"volume": 9.15, "a": 4.659, "c": 14.608}, "minus_measured": {"volume": 0.62, "a": 0.093, "c": 0.432}, "volume_above_measured_percent": 7.3, "vCPU_hours": 0.044, "longest_run": "Our DFT code, BLYP relaxation (10 atoms, 100 k-points, 6 steps): 9 s on 4 vCPUs (Intel Xeon)"}, {"method": "PBE", "program": "VASP 6.6.1", "values": {"volume": 8.93, "a": 4.628, "c": 14.437}, "minus_measured": {"volume": 0.4, "a": 0.062, "c": 0.261}, "volume_above_measured_percent": 4.6}, {"method": "PBE", "program": "our DFT code", "values": {"volume": 8.91, "a": 4.626, "c": 14.427}, "minus_measured": {"volume": 0.38, "a": 0.06, "c": 0.251}, "volume_above_measured_percent": 4.5, "vCPU_hours": 0.043, "longest_run": "Our DFT code, PBE single point (10 atoms, 448 k-points): 10 s on 4 vCPUs (Intel Xeon)"}, {"method": "PBEsol", "program": "our DFT code", "values": {"volume": 8.6, "a": 4.585, "c": 14.177}, "minus_measured": {"volume": 0.07, "a": 0.019, "c": 0.001}, "volume_above_measured_percent": 0.8, "vCPU_hours": 0.046, "longest_run": "Our DFT code, PBEsol single point with band energies (10 atoms, 100 k-points, bands at 90 k-points): 11 s on 4 vCPUs (Intel Xeon)"}, {"method": "PBEsol", "program": "VASP 6.6.1", "values": {"volume": 8.63, "a": 4.588, "c": 14.196}, "minus_measured": {"volume": 0.1, "a": 0.022, "c": 0.02}, "volume_above_measured_percent": 1.1}, {"method": "revPBE", "program": "our DFT code", "values": {"volume": 9.1, "a": 4.651, "c": 14.575}, "minus_measured": {"volume": 0.57, "a": 0.085, "c": 0.399}, "volume_above_measured_percent": 6.7, "vCPU_hours": 0.051, "longest_run": "Our DFT code, revPBE single point (10 atoms, 448 k-points): 10 s on 4 vCPUs (Intel Xeon)"}, {"method": "RPBE", "program": "our DFT code", "values": {"volume": 9.17, "a": 4.66, "c": 14.63}, "minus_measured": {"volume": 0.64, "a": 0.094, "c": 0.454}, "volume_above_measured_percent": 7.5, "vCPU_hours": 0.049, "longest_run": "Our DFT code, RPBE single point with band energies (10 atoms, 100 k-points, bands at 90 k-points): 10 s on 4 vCPUs (Intel Xeon)"}], "GGAs with dispersion forces": [{"method": "BEEF-vdW", "program": "VASP 6.6.1", "values": {"volume": 8.99, "a": 4.638, "c": 14.479}, "minus_measured": {"volume": 0.46, "a": 0.072, "c": 0.303}, "volume_above_measured_percent": 5.4}, {"method": "optB86b-vdW", "program": "VASP 6.6.1", "values": {"volume": 8.74, "a": 4.61, "c": 14.254}, "minus_measured": {"volume": 0.21, "a": 0.044, "c": 0.078}, "volume_above_measured_percent": 2.5}, {"method": "optB88-vdW", "program": "VASP 6.6.1", "values": {"volume": 8.82, "a": 4.619, "c": 14.313}, "minus_measured": {"volume": 0.29, "a": 0.053, "c": 0.137}, "volume_above_measured_percent": 3.3}, {"method": "PBE+D3", "program": "our DFT code", "values": {"volume": 8.78, "a": 4.612, "c": 14.304}, "minus_measured": {"volume": 0.25, "a": 0.046, "c": 0.128}, "volume_above_measured_percent": 2.9, "vCPU_hours": 0.044, "longest_run": "Our DFT code, PBE+D3 single point (10 atoms, 448 k-points): 10 s on 4 vCPUs (Intel Xeon)"}, {"method": "rev-vdW-DF2", "program": "VASP 6.6.1", "values": {"volume": 8.76, "a": 4.612, "c": 14.271}, "minus_measured": {"volume": 0.23, "a": 0.046, "c": 0.095}, "volume_above_measured_percent": 2.7}, {"method": "revPBE+D3", "program": "our DFT code", "values": {"volume": 8.82, "a": 4.621, "c": 14.308}, "minus_measured": {"volume": 0.29, "a": 0.055, "c": 0.132}, "volume_above_measured_percent": 3.4, "vCPU_hours": 0.047, "longest_run": "Our DFT code, revPBE+D3 relaxation (10 atoms, 100 k-points, 7 steps): 9 s on 4 vCPUs (Intel Xeon)"}, {"method": "rVV10", "program": "VASP 6.6.1", "values": {"volume": 8.99, "a": 4.645, "c": 14.434}, "minus_measured": {"volume": 0.46, "a": 0.079, "c": 0.258}, "volume_above_measured_percent": 5.4}, {"method": "vdW-DF-cx", "program": "VASP 6.6.1", "values": {"volume": 8.67, "a": 4.601, "c": 14.194}, "minus_measured": {"volume": 0.14, "a": 0.035, "c": 0.018}, "volume_above_measured_percent": 1.7}, {"method": "vdW-DF2", "program": "VASP 6.6.1", "values": {"volume": 9.31, "a": 4.69, "c": 14.672}, "minus_measured": {"volume": 0.78, "a": 0.124, "c": 0.496}, "volume_above_measured_percent": 9.2}, {"method": "vdW-DF3-opt2", "program": "VASP 6.6.1", "values": {"volume": 8.72, "a": 4.607, "c": 14.239}, "minus_measured": {"volume": 0.19, "a": 0.041, "c": 0.063}, "volume_above_measured_percent": 2.2}], "meta-GGAs": [{"method": "LAK", "program": "VASP 6.6.1", "values": {"volume": 8.79, "a": 4.603, "c": 14.369}, "minus_measured": {"volume": 0.26, "a": 0.037, "c": 0.193}, "volume_above_measured_percent": 3.0}, {"method": "MS2", "program": "VASP 6.6.1", "values": {"volume": 8.6, "a": 4.577, "c": 14.22}, "minus_measured": {"volume": 0.07, "a": 0.011, "c": 0.044}, "volume_above_measured_percent": 0.8}, {"method": "revTPSS", "program": "VASP 6.6.1", "values": {"volume": 8.71, "a": 4.601, "c": 14.258}, "minus_measured": {"volume": 0.18, "a": 0.035, "c": 0.082}, "volume_above_measured_percent": 2.1}, {"method": "r²SCAN", "program": "our DFT code", "values": {"volume": 8.57, "a": 4.572, "c": 14.198}, "minus_measured": {"volume": 0.04, "a": 0.006, "c": 0.022}, "volume_above_measured_percent": 0.4, "vCPU_hours": 0.05, "longest_run": "Our DFT code, r²SCAN single point (10 atoms, 448 k-points): 15 s on 4 vCPUs (AMD EPYC 7571)"}, {"method": "r²SCAN", "program": "VASP 6.6.1", "values": {"volume": 8.6, "a": 4.577, "c": 14.221}, "minus_measured": {"volume": 0.07, "a": 0.011, "c": 0.045}, "volume_above_measured_percent": 0.8}, {"method": "r²SCAN", "program": "ABINIT 10.8.3", "values": {"volume": 8.59, "a": 4.576, "c": 14.205}, "minus_measured": {"volume": 0.06, "a": 0.01, "c": 0.029}, "volume_above_measured_percent": 0.7}, {"method": "r²SCAN+D3", "program": "our DFT code", "values": {"volume": 8.52, "a": 4.567, "c": 14.148}, "minus_measured": {"volume": -0.01, "a": 0.001, "c": -0.028}, "volume_above_measured_percent": -0.2, "vCPU_hours": 0.046, "longest_run": "Our DFT code, r²SCAN+D3 single point (10 atoms, 448 k-points): 10 s on 4 vCPUs (Intel Xeon)"}, {"method": "r²SCAN+D4", "program": "our DFT code", "values": {"volume": 8.5, "a": 4.564, "c": 14.143}, "minus_measured": {"volume": -0.03, "a": -0.002, "c": -0.033}, "volume_above_measured_percent": -0.3, "vCPU_hours": 0.043, "longest_run": "Our DFT code, r²SCAN+D4 single point (10 atoms, 100 k-points, spin-polarised): 10 s on 4 vCPUs (Intel Xeon)"}, {"method": "r²SCAN+rVV10", "program": "our DFT code", "values": {"volume": 8.51, "a": 4.565, "c": 14.136}, "minus_measured": {"volume": -0.02, "a": -0.001, "c": -0.04}, "volume_above_measured_percent": -0.3, "vCPU_hours": 0.051, "longest_run": "Our DFT code, r²SCAN+rVV10 single point with band energies (10 atoms, 100 k-points, bands at 90 k-points): 13 s on 4 vCPUs (Intel Xeon)"}], "hybrid functionals": [{"method": "B3LYP", "program": "our DFT code", "values": {"volume": 8.79, "a": 4.599, "c": 14.391}, "minus_measured": {"volume": 0.26, "a": 0.033, "c": 0.215}, "volume_above_measured_percent": 3.0, "vCPU_hours": 0.22, "longest_run": "Our DFT code, B3LYP relaxation (10 atoms, 50 k-points, 6 steps): 24 s on 16 vCPUs (Intel Xeon)"}, {"method": "HSE06", "program": "our DFT code", "values": {"volume": 8.58, "a": 4.568, "c": 14.237}, "minus_measured": {"volume": 0.05, "a": 0.002, "c": 0.061}, "volume_above_measured_percent": 0.5, "vCPU_hours": 0.17, "longest_run": "Our DFT code, HSE06 relaxation (10 atoms, 50 k-points, 5 steps): 16 s on 16 vCPUs (Intel Xeon)"}, {"method": "HSE06", "program": "VASP 6.6.1", "values": {"volume": 8.6, "a": 4.571, "c": 14.255}, "minus_measured": {"volume": 0.07, "a": 0.005, "c": 0.079}, "volume_above_measured_percent": 0.8}, {"method": "HSE06+D3", "program": "our DFT code", "values": {"volume": 8.47, "a": 4.557, "c": 14.129}, "minus_measured": {"volume": -0.06, "a": -0.009, "c": -0.047}, "volume_above_measured_percent": -0.7, "vCPU_hours": 0.29, "longest_run": "Our DFT code, HSE06+D3 relaxation (10 atoms, 50 k-points, 7 steps): 37 s on 16 vCPUs (Intel Xeon)"}, {"method": "HSEsol", "program": "our DFT code", "values": {"volume": 8.37, "a": 4.541, "c": 14.065}, "minus_measured": {"volume": -0.16, "a": -0.025, "c": -0.111}, "volume_above_measured_percent": -1.9, "vCPU_hours": 0.5, "longest_run": "Our DFT code, HSEsol relaxation (10 atoms, 50 k-points, 5 steps): 83 s on 16 vCPUs (AMD EPYC)"}, {"method": "PBE0", "program": "our DFT code", "values": {"volume": 8.57, "a": 4.567, "c": 14.23}, "minus_measured": {"volume": 0.04, "a": 0.001, "c": 0.054}, "volume_above_measured_percent": 0.4, "vCPU_hours": 0.23, "longest_run": "Our DFT code, PBE0 relaxation (10 atoms, 50 k-points, 4 steps): 21 s on 16 vCPUs (Intel Xeon)"}, {"method": "r²SCAN0", "program": "our DFT code", "values": {"volume": 8.39, "a": 4.54, "c": 14.105}, "minus_measured": {"volume": -0.14, "a": -0.026, "c": -0.071}, "volume_above_measured_percent": -1.6, "vCPU_hours": 0.3, "longest_run": "Our DFT code, r²SCAN0 single point with band energies (10 atoms, 4×4×4 k-mesh, bands at 1 k-point): 28 s on 16 vCPUs (Intel Xeon)"}, {"method": "r²SCANh", "program": "our DFT code", "values": {"volume": 8.49, "a": 4.559, "c": 14.159}, "minus_measured": {"volume": -0.04, "a": -0.007, "c": -0.017}, "volume_above_measured_percent": -0.4, "vCPU_hours": 0.3, "longest_run": "Our DFT code, r²SCANh relaxation (10 atoms, 50 k-points, 6 steps): 40 s on 16 vCPUs (Intel Xeon)"}]}, "without_a_value": [{"methods": ["SCAN in VASP"], "why": "It gave no result. The electrons did not reach self-consistency."}, {"methods": ["r²SCAN-L in VASP"], "why": "Our set-up doesn't run it."}, {"methods": ["OFR2 in VASP"], "why": "Our set-up doesn't run it."}]}